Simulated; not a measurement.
{"formula": "CsTmCdTe3", "space_group": "Cmcm", "property": "cell", "units": {"volume": "Å³ per atom", "a": "Å", "b": "Å", "c": "Å"}, "notes": ["The measured volume is a single paper's, mostly at room temperature, and other papers' can differ from it by 1 or 2%.", "A calculated cell leaves out zero-point and thermal expansion, unless its method names them.", "The starting structure is a measured one from the Crystallography Open Database, with 12 atoms in the primitive cell.", "Our PAW files hold the 4f electrons of Tm in the core, as those of a trivalent ion, so its 4f moments and levels are left out unless a method treats that shell by name.", "A method without structure_from relaxed the crystal itself. Its time sums all of its runs on this crystal, with any search of magnetic orders. A method with structure_from starts from that ground state, whose runs its time leaves out, and so does one with relaxed_again_from, which then relaxes the crystal by its own method. Runs on elements and free atoms, which many crystals share, are mostly left out too. Machines differ, so like runs' times can differ severalfold. K-points are counted before symmetry."], "measured": [{"quantity": "volume", "value": 36.54, "conditions": "at an unlisted temperature", "source": "Liu et al., Inorganic Chemistry, 2008; COD 4304180"}, {"quantity": "a", "value": 4.457, "conditions": "at an unlisted temperature", "source": "Liu et al., Inorganic Chemistry, 2008; COD 4304180"}, {"quantity": "b", "value": 16.824, "conditions": "at an unlisted temperature", "source": "Liu et al., Inorganic Chemistry, 2008; COD 4304180"}, {"quantity": "c", "value": 11.696, "conditions": "at an unlisted temperature", "source": "Liu et al., Inorganic Chemistry, 2008; COD 4304180"}], "calculated": {"the local density approximation": [{"method": "LDA", "program": "our DFT code", "values": {"volume": 33.85, "a": 4.361, "b": 16.34, "c": 11.4}, "minus_measured": {"volume": -2.69, "a": -0.096, "b": -0.484, "c": -0.296}, "volume_above_measured_percent": -7.4, "vCPU_hours": 0.28, "longest_run": "Our DFT code, LDA relaxation (12 atoms, 24 k-points, 11 steps): 2.8 min on 4 vCPUs (Intel Xeon)"}], "GGAs": [{"method": "AM05", "program": "VASP 6.6.1", "values": {"volume": 36.99, "a": 4.442, "b": 17.219, "c": 11.605}, "minus_measured": {"volume": 0.45, "a": -0.015, "b": 0.395, "c": -0.091}, "volume_above_measured_percent": 1.2}, {"method": "BLYP", "program": "our DFT code", "values": {"volume": 41.99, "a": 4.63, "b": 17.886, "c": 12.169}, "minus_measured": {"volume": 5.45, "a": 0.173, "b": 1.062, "c": 0.473}, "volume_above_measured_percent": 14.9, "vCPU_hours": 0.25, "longest_run": "Our DFT code, BLYP relaxation (12 atoms, 24 k-points, 13 steps): 1.9 min on 4 vCPUs (AMD EPYC)"}, {"method": "PBE", "program": "VASP 6.6.1", "values": {"volume": 38.58, "a": 4.512, "b": 17.374, "c": 11.81}, "minus_measured": {"volume": 2.04, "a": 0.055, "b": 0.55, "c": 0.114}, "volume_above_measured_percent": 5.6}, {"method": "PBE", "program": "our DFT code", "values": {"volume": 38.58, "a": 4.514, "b": 17.369, "c": 11.811}, "minus_measured": {"volume": 2.04, "a": 0.057, "b": 0.545, "c": 0.115}, "volume_above_measured_percent": 5.6, "vCPU_hours": 0.3, "longest_run": "Our DFT code, PBE relaxation (12 atoms, 24 k-points, 10 steps): 2.8 min on 4 vCPUs (Intel Xeon)"}, {"method": "PBEsol", "program": "our DFT code", "values": {"volume": 35.65, "a": 4.413, "b": 16.792, "c": 11.545}, "minus_measured": {"volume": -0.89, "a": -0.044, "b": -0.032, "c": -0.151}, "volume_above_measured_percent": -2.5, "vCPU_hours": 0.38, "longest_run": "Our DFT code, PBEsol relaxation (12 atoms, 24 k-points, 12 steps): 3.2 min on 4 vCPUs (Intel Xeon)"}, {"method": "PBEsol", "program": "VASP 6.6.1", "values": {"volume": 35.69, "a": 4.415, "b": 16.795, "c": 11.551}, "minus_measured": {"volume": -0.85, "a": -0.042, "b": -0.029, "c": -0.145}, "volume_above_measured_percent": -2.3}, {"method": "revPBE", "program": "our DFT code", "values": {"volume": 40.8, "a": 4.573, "b": 17.883, "c": 11.972}, "minus_measured": {"volume": 4.26, "a": 0.116, "b": 1.059, "c": 0.276}, "volume_above_measured_percent": 11.6, "vCPU_hours": 0.22, "longest_run": "Our DFT code, revPBE relaxation (12 atoms, 24 k-points, 11 steps): 1.7 min on 4 vCPUs (AMD EPYC)"}, {"method": "RPBE", "program": "our DFT code", "values": {"volume": 41.44, "a": 4.594, "b": 18.003, "c": 12.028}, "minus_measured": {"volume": 4.9, "a": 0.137, "b": 1.179, "c": 0.332}, "volume_above_measured_percent": 13.4, "vCPU_hours": 0.22, "longest_run": "Our DFT code, RPBE relaxation (12 atoms, 24 k-points, 11 steps): 1.7 min on 4 vCPUs (AMD EPYC)"}], "GGAs with dispersion forces": [{"method": "BEEF-vdW", "program": "VASP 6.6.1", "values": {"volume": 39.29, "a": 4.543, "b": 17.439, "c": 11.904}, "minus_measured": {"volume": 2.75, "a": 0.086, "b": 0.615, "c": 0.208}, "volume_above_measured_percent": 7.5}, {"method": "optB86b-vdW", "program": "VASP 6.6.1", "values": {"volume": 36.07, "a": 4.446, "b": 16.699, "c": 11.66}, "minus_measured": {"volume": -0.47, "a": -0.011, "b": -0.125, "c": -0.036}, "volume_above_measured_percent": -1.3}, {"method": "optB88-vdW", "program": "VASP 6.6.1", "values": {"volume": 36.77, "a": 4.479, "b": 16.765, "c": 11.753}, "minus_measured": {"volume": 0.23, "a": 0.022, "b": -0.059, "c": 0.057}, "volume_above_measured_percent": 0.6}, {"method": "PBE+D3", "program": "our DFT code", "values": {"volume": 35.8, "a": 4.424, "b": 16.734, "c": 11.607}, "minus_measured": {"volume": -0.74, "a": -0.033, "b": -0.09, "c": -0.089}, "volume_above_measured_percent": -2.0, "vCPU_hours": 0.38, "longest_run": "Our DFT code, PBE+D3 relaxation (12 atoms, 24 k-points, 9 steps): 2.6 min on 4 vCPUs (Intel Xeon)"}, {"method": "rev-vdW-DF2", "program": "VASP 6.6.1", "values": {"volume": 36.24, "a": 4.453, "b": 16.73, "c": 11.675}, "minus_measured": {"volume": -0.3, "a": -0.004, "b": -0.094, "c": -0.021}, "volume_above_measured_percent": -0.8}, {"method": "revPBE+D3", "program": "our DFT code", "values": {"volume": 35.52, "a": 4.399, "b": 16.737, "c": 11.581}, "minus_measured": {"volume": -1.02, "a": -0.058, "b": -0.087, "c": -0.115}, "volume_above_measured_percent": -2.8, "vCPU_hours": 0.34, "longest_run": "Our DFT code, revPBE+D3 relaxation (12 atoms, 24 k-points, 10 steps): 2.8 min on 4 vCPUs (Intel Xeon)"}, {"method": "rVV10", "program": "VASP 6.6.1", "values": {"volume": 37.3, "a": 4.519, "b": 16.717, "c": 11.852}, "minus_measured": {"volume": 0.76, "a": 0.062, "b": -0.107, "c": 0.156}, "volume_above_measured_percent": 2.1}, {"method": "vdW-DF-cx", "program": "VASP 6.6.1", "values": {"volume": 35.56, "a": 4.42, "b": 16.663, "c": 11.59}, "minus_measured": {"volume": -0.98, "a": -0.037, "b": -0.161, "c": -0.106}, "volume_above_measured_percent": -2.7}, {"method": "vdW-DF2", "program": "VASP 6.6.1", "values": {"volume": 40.67, "a": 4.636, "b": 17.276, "c": 12.188}, "minus_measured": {"volume": 4.13, "a": 0.179, "b": 0.452, "c": 0.492}, "volume_above_measured_percent": 11.3}, {"method": "vdW-DF3-opt2", "program": "VASP 6.6.1", "values": {"volume": 35.86, "a": 4.442, "b": 16.642, "c": 11.643}, "minus_measured": {"volume": -0.68, "a": -0.015, "b": -0.182, "c": -0.053}, "volume_above_measured_percent": -1.9}], "meta-GGAs": [{"method": "LAK", "program": "VASP 6.6.1", "values": {"volume": 39.21, "a": 4.573, "b": 17.178, "c": 11.978}, "minus_measured": {"volume": 2.67, "a": 0.116, "b": 0.354, "c": 0.282}, "volume_above_measured_percent": 7.3}, {"method": "MS2", "program": "VASP 6.6.1", "values": {"volume": 37.03, "a": 4.455, "b": 17.143, "c": 11.639}, "minus_measured": {"volume": 0.49, "a": -0.002, "b": 0.319, "c": -0.057}, "volume_above_measured_percent": 1.3}, {"method": "revTPSS", "program": "VASP 6.6.1", "values": {"volume": 37.16, "a": 4.454, "b": 17.2, "c": 11.64}, "minus_measured": {"volume": 0.62, "a": -0.003, "b": 0.376, "c": -0.056}, "volume_above_measured_percent": 1.7}, {"method": "r²SCAN", "program": "our DFT code", "values": {"volume": 37.72, "a": 4.49, "b": 17.118, "c": 11.778}, "minus_measured": {"volume": 1.18, "a": 0.033, "b": 0.294, "c": 0.082}, "volume_above_measured_percent": 3.2}, {"method": "r²SCAN", "program": "VASP 6.6.1", "values": {"volume": 37.72, "a": 4.489, "b": 17.118, "c": 11.78}, "minus_measured": {"volume": 1.18, "a": 0.032, "b": 0.294, "c": 0.084}, "volume_above_measured_percent": 3.2}, {"method": "r²SCAN+D3", "program": "our DFT code", "values": {"volume": 36.48, "a": 4.456, "b": 16.802, "c": 11.694}, "minus_measured": {"volume": -0.06, "a": -0.001, "b": -0.022, "c": -0.002}, "volume_above_measured_percent": -0.2, "vCPU_hours": 0.23, "longest_run": "Our DFT code, r²SCAN+D3 relaxation (12 atoms, 24 k-points, 7 steps): 88 s on 4 vCPUs (Intel Xeon)"}, {"method": "r²SCAN+D4", "program": "our DFT code", "values": {"volume": 36.97, "a": 4.47, "b": 16.929, "c": 11.727}, "minus_measured": {"volume": 0.43, "a": 0.013, "b": 0.105, "c": 0.031}, "volume_above_measured_percent": 1.2, "vCPU_hours": 0.26, "longest_run": "Our DFT code, r²SCAN+D4 relaxation (12 atoms, 24 k-points, 7 steps): 92 s on 4 vCPUs (Intel Xeon)"}, {"method": "r²SCAN+rVV10", "program": "our DFT code", "values": {"volume": 36.28, "a": 4.453, "b": 16.736, "c": 11.683}, "minus_measured": {"volume": -0.26, "a": -0.004, "b": -0.088, "c": -0.013}, "volume_above_measured_percent": -0.7}, {"method": "SCAN", "program": "VASP 6.6.1", "values": {"volume": 37.2, "a": 4.467, "b": 17.069, "c": 11.71}, "minus_measured": {"volume": 0.66, "a": 0.01, "b": 0.245, "c": 0.014}, "volume_above_measured_percent": 1.8}], "hybrid functionals": [{"method": "B3LYP", "program": "our DFT code", "values": {"volume": 40.68, "a": 4.587, "b": 17.664, "c": 12.049}, "minus_measured": {"volume": 4.14, "a": 0.13, "b": 0.84, "c": 0.353}, "volume_above_measured_percent": 11.3, "vCPU_hours": 5.5, "longest_run": "Our DFT code, B3LYP relaxation (12 atoms, 20 k-points, 10 steps): 18 min on 16 vCPUs (Intel Xeon)"}, {"method": "HSE06", "program": "our DFT code", "values": {"volume": 37.99, "a": 4.496, "b": 17.239, "c": 11.763}, "minus_measured": {"volume": 1.45, "a": 0.039, "b": 0.415, "c": 0.067}, "volume_above_measured_percent": 4.0, "vCPU_hours": 5.3, "longest_run": "Our DFT code, HSE06 relaxation (12 atoms, 20 k-points, 5 steps): 10 min on 16 vCPUs (Intel Xeon)"}, {"method": "HSE06+D3", "program": "our DFT code", "values": {"volume": 34.32, "a": 4.385, "b": 16.329, "c": 11.505}, "minus_measured": {"volume": -2.22, "a": -0.072, "b": -0.495, "c": -0.191}, "volume_above_measured_percent": -6.1, "vCPU_hours": 4.9, "H100_GPU_hours": 0.00093, "longest_run": "Our DFT code, HSE06+D3 relaxation (12 atoms, 20 k-points, 7 steps): 15 min on 16 vCPUs (AMD EPYC)"}, {"method": "HSEsol", "program": "our DFT code", "values": {"volume": 36.08, "a": 4.433, "b": 16.854, "c": 11.59}, "minus_measured": {"volume": -0.46, "a": -0.024, "b": 0.03, "c": -0.106}, "volume_above_measured_percent": -1.3, "vCPU_hours": 3.2, "longest_run": "Our DFT code, HSEsol relaxation (12 atoms, 20 k-points, 6 steps): 9.7 min on 16 vCPUs (Intel Xeon)"}, {"method": "PBE0", "program": "our DFT code", "values": {"volume": 37.9, "a": 4.493, "b": 17.218, "c": 11.759}, "minus_measured": {"volume": 1.36, "a": 0.036, "b": 0.394, "c": 0.063}, "volume_above_measured_percent": 3.7, "vCPU_hours": 4.3, "longest_run": "Our DFT code, PBE0 relaxation (12 atoms, 20 k-points, 5 steps): 13 min on 16 vCPUs (AMD EPYC)"}, {"method": "r²SCAN0", "program": "our DFT code", "values": {"volume": 37.49, "a": 4.481, "b": 17.085, "c": 11.752}, "minus_measured": {"volume": 0.95, "a": 0.024, "b": 0.261, "c": 0.056}, "volume_above_measured_percent": 2.6, "vCPU_hours": 2.8, "longest_run": "Our DFT code, r²SCAN0 relaxation (12 atoms, 20 k-points, 4 steps): 8.3 min on 16 vCPUs (Intel Xeon)"}, {"method": "r²SCANh", "program": "our DFT code", "values": {"volume": 37.62, "a": 4.488, "b": 17.103, "c": 11.765}, "minus_measured": {"volume": 1.08, "a": 0.031, "b": 0.279, "c": 0.069}, "volume_above_measured_percent": 3.0, "vCPU_hours": 2.7, "longest_run": "Our DFT code, r²SCANh relaxation (12 atoms, 20 k-points, 4 steps): 7.4 min on 16 vCPUs (Intel Xeon)"}]}, "without_a_value": [{"methods": ["HSE06 in VASP"], "why": "Our set-up doesn't run it."}, {"methods": ["r²SCAN in ABINIT"], "why": "Our set-up doesn't run it."}, {"methods": ["r²SCAN-L in VASP"], "why": "Our set-up doesn't run it."}, {"methods": ["OFR2 in VASP"], "why": "Our set-up doesn't run it."}]}